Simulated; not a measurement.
{"formula": "BaGa4Se7", "space_group": "Pc", "property": "cell", "units": {"volume": "Å³ per atom", "a": "Å", "b": "Å", "c": "Å", "β": "degrees"}, "notes": ["The measured volume is a single paper's, mostly at room temperature, and other papers' can differ from it by 1 or 2%.", "A calculated cell leaves out zero-point and thermal expansion, unless its method names them.", "The starting structure is a measured one from the Crystallography Open Database, with 24 atoms in the primitive cell.", "The measured cell has been carried to the calculated one's setting, which needn't be its paper's.", "A method without structure_from relaxed the crystal itself. Its time sums all of its runs on this crystal, with any search of magnetic orders. A method with structure_from starts from that ground state, whose runs its time leaves out, and so does one with relaxed_again_from, which then relaxes the crystal by its own method. Runs on elements and free atoms, which many crystals share, are mostly left out too. Machines differ, so like runs' times can differ severalfold. K-points are counted before symmetry."], "measured": [{"quantity": "volume", "value": 26.0, "conditions": "at 93 K", "source": "Yao et al., Inorganic Chemistry, 2010; COD 4316718"}, {"quantity": "a", "value": 7.625, "conditions": "at 93 K", "source": "Yao et al., Inorganic Chemistry, 2010; COD 4316718"}, {"quantity": "b", "value": 6.511, "conditions": "at 93 K", "source": "Yao et al., Inorganic Chemistry, 2010; COD 4316718"}, {"quantity": "c", "value": 14.702, "conditions": "at 93 K", "source": "Yao et al., Inorganic Chemistry, 2010; COD 4316718"}, {"quantity": "β", "value": 121.24, "conditions": "at 93 K", "source": "Yao et al., Inorganic Chemistry, 2010; COD 4316718"}], "calculated": {"the local density approximation": [{"method": "LDA", "program": "our DFT code", "values": {"volume": 24.84, "a": 7.528, "b": 6.417, "c": 14.428, "β": 121.2}, "minus_measured": {"volume": -1.16, "a": -0.097, "b": -0.094, "c": -0.274, "β": -0.04}, "volume_above_measured_percent": -4.5, "vCPU_hours": 0.63, "longest_run": "Our DFT code, LDA single point with band energies (24 atoms, 18 k-points, bands at 5 k-points): 88 s on 4 vCPUs (Intel Xeon)"}], "GGAs": [{"method": "AM05", "program": "VASP 6.6.1", "values": {"volume": 26.65, "a": 7.652, "b": 6.573, "c": 14.826, "β": 120.92}, "minus_measured": {"volume": 0.65, "a": 0.027, "b": 0.062, "c": 0.124, "β": -0.32}, "volume_above_measured_percent": 2.5}, {"method": "BLYP", "program": "our DFT code", "values": {"volume": 30.29, "a": 7.936, "b": 6.866, "c": 15.518, "β": 120.73}, "minus_measured": {"volume": 4.29, "a": 0.311, "b": 0.355, "c": 0.816, "β": -0.51}, "volume_above_measured_percent": 16.5, "vCPU_hours": 0.52, "longest_run": "Our DFT code, BLYP single point with band energies (24 atoms, 18 k-points, bands at 5 k-points): 1.7 min on 4 vCPUs (Intel Xeon)"}, {"method": "PBE", "program": "VASP 6.6.1", "values": {"volume": 27.89, "a": 7.761, "b": 6.672, "c": 15.063, "β": 120.88}, "minus_measured": {"volume": 1.89, "a": 0.136, "b": 0.161, "c": 0.361, "β": -0.36}, "volume_above_measured_percent": 7.3}, {"method": "PBE", "program": "our DFT code", "values": {"volume": 27.85, "a": 7.763, "b": 6.659, "c": 15.067, "β": 120.88}, "minus_measured": {"volume": 1.85, "a": 0.138, "b": 0.148, "c": 0.365, "β": -0.36}, "volume_above_measured_percent": 7.1, "vCPU_hours": 0.62, "longest_run": "Our DFT code, PBE single point with band energies (24 atoms, 18 k-points, bands at 5 k-points): 1.7 min on 4 vCPUs (Intel Xeon)"}, {"method": "PBEsol", "program": "our DFT code", "values": {"volume": 25.89, "a": 7.616, "b": 6.501, "c": 14.654, "β": 121.08}, "minus_measured": {"volume": -0.11, "a": -0.009, "b": -0.01, "c": -0.048, "β": -0.16}, "volume_above_measured_percent": -0.4, "vCPU_hours": 0.67, "longest_run": "Our DFT code, PBEsol single point with band energies (24 atoms, 18 k-points, bands at 13 k-points): 2.1 min on 4 vCPUs (Intel Xeon)"}, {"method": "PBEsol", "program": "VASP 6.6.1", "values": {"volume": 25.94, "a": 7.612, "b": 6.513, "c": 14.66, "β": 121.07}, "minus_measured": {"volume": -0.06, "a": -0.013, "b": 0.002, "c": -0.042, "β": -0.17}, "volume_above_measured_percent": -0.2}, {"method": "revPBE", "program": "our DFT code", "values": {"volume": 29.21, "a": 7.849, "b": 6.779, "c": 15.329, "β": 120.74}, "minus_measured": {"volume": 3.21, "a": 0.224, "b": 0.268, "c": 0.627, "β": -0.5}, "volume_above_measured_percent": 12.3, "vCPU_hours": 0.74, "longest_run": "Our DFT code, revPBE relaxation (24 atoms, 18 k-points, 8 steps): 82 s on 16 vCPUs (Intel Xeon)"}, {"method": "RPBE", "program": "our DFT code", "values": {"volume": 29.69, "a": 7.884, "b": 6.822, "c": 15.413, "β": 120.74}, "minus_measured": {"volume": 3.69, "a": 0.259, "b": 0.311, "c": 0.711, "β": -0.5}, "volume_above_measured_percent": 14.2, "vCPU_hours": 0.68, "longest_run": "Our DFT code, RPBE single point (24 atoms, 18 k-points, spin-polarised): 71 s on 4 vCPUs (Intel Xeon)"}], "GGAs with dispersion forces": [{"method": "BEEF-vdW", "program": "VASP 6.6.1", "values": {"volume": 28.38, "a": 7.822, "b": 6.714, "c": 15.126, "β": 120.98}, "minus_measured": {"volume": 2.38, "a": 0.197, "b": 0.203, "c": 0.424, "β": -0.26}, "volume_above_measured_percent": 9.1}, {"method": "optB86b-vdW", "program": "VASP 6.6.1", "values": {"volume": 26.47, "a": 7.68, "b": 6.554, "c": 14.747, "β": 121.16}, "minus_measured": {"volume": 0.47, "a": 0.055, "b": 0.043, "c": 0.045, "β": -0.08}, "volume_above_measured_percent": 1.8}, {"method": "optB88-vdW", "program": "VASP 6.6.1", "values": {"volume": 27.02, "a": 7.731, "b": 6.6, "c": 14.852, "β": 121.16}, "minus_measured": {"volume": 1.02, "a": 0.106, "b": 0.089, "c": 0.15, "β": -0.08}, "volume_above_measured_percent": 3.9}, {"method": "PBE+D3", "program": "our DFT code", "values": {"volume": 26.1, "a": 7.646, "b": 6.519, "c": 14.681, "β": 121.13}, "minus_measured": {"volume": 0.1, "a": 0.021, "b": 0.008, "c": -0.021, "β": -0.11}, "volume_above_measured_percent": 0.4, "vCPU_hours": 0.71, "longest_run": "Our DFT code, PBE+D3 single point with band energies (24 atoms, 18 k-points, bands at 13 k-points): 66 s on 4 vCPUs (Intel Xeon)"}, {"method": "rev-vdW-DF2", "program": "VASP 6.6.1", "values": {"volume": 26.59, "a": 7.691, "b": 6.564, "c": 14.77, "β": 121.14}, "minus_measured": {"volume": 0.59, "a": 0.066, "b": 0.053, "c": 0.068, "β": -0.1}, "volume_above_measured_percent": 2.3}, {"method": "revPBE+D3", "program": "our DFT code", "values": {"volume": 25.69, "a": 7.617, "b": 6.485, "c": 14.589, "β": 121.19}, "minus_measured": {"volume": -0.31, "a": -0.008, "b": -0.026, "c": -0.113, "β": -0.05}, "volume_above_measured_percent": -1.2, "vCPU_hours": 0.89, "longest_run": "Our DFT code, revPBE+D3 single point with band energies (24 atoms, 18 k-points, bands at 55 k-points): 1.8 min on 16 vCPUs (Intel Xeon)"}, {"method": "rVV10", "program": "VASP 6.6.1", "values": {"volume": 27.48, "a": 7.775, "b": 6.637, "c": 14.932, "β": 121.15}, "minus_measured": {"volume": 1.48, "a": 0.15, "b": 0.126, "c": 0.23, "β": -0.09}, "volume_above_measured_percent": 5.7}, {"method": "vdW-DF-cx", "program": "VASP 6.6.1", "values": {"volume": 26.01, "a": 7.637, "b": 6.517, "c": 14.659, "β": 121.17}, "minus_measured": {"volume": 0.01, "a": 0.012, "b": 0.006, "c": -0.043, "β": -0.07}, "volume_above_measured_percent": 0.0}, {"method": "vdW-DF2", "program": "VASP 6.6.1", "values": {"volume": 29.86, "a": 7.973, "b": 6.829, "c": 15.367, "β": 121.07}, "minus_measured": {"volume": 3.86, "a": 0.348, "b": 0.318, "c": 0.665, "β": -0.17}, "volume_above_measured_percent": 14.8}, {"method": "vdW-DF3-opt2", "program": "VASP 6.6.1", "values": {"volume": 26.35, "a": 7.672, "b": 6.547, "c": 14.718, "β": 121.18}, "minus_measured": {"volume": 0.35, "a": 0.047, "b": 0.036, "c": 0.016, "β": -0.06}, "volume_above_measured_percent": 1.3}], "meta-GGAs": [{"method": "LAK", "program": "VASP 6.6.1", "values": {"volume": 28.16, "a": 7.803, "b": 6.684, "c": 15.109, "β": 120.96}, "minus_measured": {"volume": 2.16, "a": 0.178, "b": 0.173, "c": 0.407, "β": -0.28}, "volume_above_measured_percent": 8.3}, {"method": "MS2", "program": "VASP 6.6.1", "values": {"volume": 26.75, "a": 7.676, "b": 6.567, "c": 14.853, "β": 120.95}, "minus_measured": {"volume": 0.75, "a": 0.051, "b": 0.056, "c": 0.151, "β": -0.29}, "volume_above_measured_percent": 2.9}, {"method": "revTPSS", "program": "VASP 6.6.1", "values": {"volume": 26.65, "a": 7.686, "b": 6.562, "c": 14.808, "β": 121.08}, "minus_measured": {"volume": 0.65, "a": 0.061, "b": 0.051, "c": 0.106, "β": -0.16}, "volume_above_measured_percent": 2.5}, {"method": "r²SCAN", "program": "our DFT code", "values": {"volume": 26.92, "a": 7.697, "b": 6.58, "c": 14.876, "β": 120.96}, "minus_measured": {"volume": 0.92, "a": 0.072, "b": 0.069, "c": 0.174, "β": -0.28}, "volume_above_measured_percent": 3.5, "vCPU_hours": 0.92, "longest_run": "Our DFT code, r²SCAN single point with band energies (24 atoms, 18 k-points, bands at 5 k-points): 85 s on 4 vCPUs (Intel Xeon)"}, {"method": "r²SCAN", "program": "VASP 6.6.1", "values": {"volume": 26.91, "a": 7.69, "b": 6.586, "c": 14.865, "β": 120.94}, "minus_measured": {"volume": 0.91, "a": 0.065, "b": 0.075, "c": 0.163, "β": -0.3}, "volume_above_measured_percent": 3.5}, {"method": "r²SCAN", "program": "ABINIT 10.8.3", "values": {"volume": 26.9, "a": 7.688, "b": 6.584, "c": 14.867, "β": 120.92}, "minus_measured": {"volume": 0.9, "a": 0.063, "b": 0.073, "c": 0.165, "β": -0.32}, "volume_above_measured_percent": 3.5}, {"method": "r²SCAN+D3", "program": "our DFT code", "values": {"volume": 26.22, "a": 7.647, "b": 6.525, "c": 14.72, "β": 121.07}, "minus_measured": {"volume": 0.22, "a": 0.022, "b": 0.014, "c": 0.018, "β": -0.17}, "volume_above_measured_percent": 0.8, "vCPU_hours": 0.66, "longest_run": "Our DFT code, r²SCAN+D3 single point (24 atoms, 64 k-points): 49 s on 16 vCPUs (Intel Xeon)"}, {"method": "r²SCAN+D4", "program": "our DFT code", "values": {"volume": 26.35, "a": 7.657, "b": 6.535, "c": 14.749, "β": 121.05}, "minus_measured": {"volume": 0.35, "a": 0.032, "b": 0.024, "c": 0.047, "β": -0.19}, "volume_above_measured_percent": 1.3, "vCPU_hours": 0.82, "longest_run": "Our DFT code, r²SCAN+D4 single point with band energies (24 atoms, 18 k-points, bands at 55 k-points): 64 s on 16 vCPUs (AMD EPYC)"}, {"method": "r²SCAN+rVV10", "program": "our DFT code", "values": {"volume": 26.19, "a": 7.648, "b": 6.523, "c": 14.711, "β": 121.09}, "minus_measured": {"volume": 0.19, "a": 0.023, "b": 0.012, "c": 0.009, "β": -0.15}, "volume_above_measured_percent": 0.7, "vCPU_hours": 0.71, "longest_run": "Our DFT code, r²SCAN+rVV10 single point with band energies (24 atoms, 18 k-points, bands at 55 k-points): 49 s on 16 vCPUs (AMD EPYC)"}, {"method": "r²SCAN-L", "program": "VASP 6.6.1", "values": {"volume": 27.09, "a": 7.711, "b": 6.603, "c": 14.896, "β": 120.99}, "minus_measured": {"volume": 1.09, "a": 0.086, "b": 0.092, "c": 0.194, "β": -0.25}, "volume_above_measured_percent": 4.2}, {"method": "SCAN", "program": "VASP 6.6.1", "values": {"volume": 26.77, "a": 7.676, "b": 6.574, "c": 14.846, "β": 120.97}, "minus_measured": {"volume": 0.77, "a": 0.051, "b": 0.063, "c": 0.144, "β": -0.27}, "volume_above_measured_percent": 2.9}], "hybrid functionals": [{"method": "B3LYP", "program": "our DFT code", "values": {"volume": 29.09, "a": 7.833, "b": 6.765, "c": 15.317, "β": 120.65}, "minus_measured": {"volume": 3.09, "a": 0.208, "b": 0.254, "c": 0.615, "β": -0.59}, "volume_above_measured_percent": 11.9, "vCPU_hours": 2.6, "longest_run": "Our DFT code, B3LYP relaxation (24 atoms, 8 k-points, 8 steps): 3.3 min on 16 vCPUs (Intel Xeon)"}, {"method": "HSE06", "program": "our DFT code", "values": {"volume": 27.24, "a": 7.701, "b": 6.605, "c": 14.962, "β": 120.8}, "minus_measured": {"volume": 1.24, "a": 0.076, "b": 0.094, "c": 0.26, "β": -0.44}, "volume_above_measured_percent": 4.7, "vCPU_hours": 2.2, "longest_run": "Our DFT code, HSE06 relaxation (24 atoms, 8 k-points, 6 steps): 96 s on 16 vCPUs (AMD EPYC)"}, {"method": "HSE06", "program": "VASP 6.6.1", "values": {"volume": 27.1, "a": 7.677, "b": 6.583, "c": 14.968, "β": 120.73}, "minus_measured": {"volume": 1.1, "a": 0.052, "b": 0.072, "c": 0.266, "β": -0.51}, "volume_above_measured_percent": 4.2}, {"method": "HSE06+D3", "program": "our DFT code", "values": {"volume": 25.26, "a": 7.563, "b": 6.452, "c": 14.515, "β": 121.15}, "minus_measured": {"volume": -0.74, "a": -0.062, "b": -0.059, "c": -0.187, "β": -0.09}, "volume_above_measured_percent": -2.9, "vCPU_hours": 2.4, "longest_run": "Our DFT code, HSE06+D3 relaxation (24 atoms, 8 k-points, 6 steps): 2.3 min on 16 vCPUs (AMD EPYC)"}, {"method": "HSEsol", "program": "our DFT code", "values": {"volume": 25.96, "a": 7.602, "b": 6.5, "c": 14.698, "β": 120.92}, "minus_measured": {"volume": -0.04, "a": -0.023, "b": -0.011, "c": -0.004, "β": -0.32}, "volume_above_measured_percent": -0.2, "vCPU_hours": 12, "longest_run": "Our DFT code, HSEsol relaxation (24 atoms, 8 k-points, 5 steps): 34 min on 16 vCPUs (Intel Xeon)"}, {"method": "PBE0", "program": "our DFT code", "values": {"volume": 27.16, "a": 7.696, "b": 6.598, "c": 14.944, "β": 120.81}, "minus_measured": {"volume": 1.16, "a": 0.071, "b": 0.087, "c": 0.242, "β": -0.43}, "volume_above_measured_percent": 4.4, "vCPU_hours": 2.5, "longest_run": "Our DFT code, PBE0 relaxation (24 atoms, 8 k-points, 6 steps): 3.0 min on 16 vCPUs (AMD EPYC)"}, {"method": "r²SCAN0", "program": "our DFT code", "values": {"volume": 26.66, "a": 7.664, "b": 6.559, "c": 14.833, "β": 120.9}, "minus_measured": {"volume": 0.66, "a": 0.039, "b": 0.048, "c": 0.131, "β": -0.34}, "volume_above_measured_percent": 2.5, "vCPU_hours": 2.7, "longest_run": "Our DFT code, r²SCAN0 relaxation (24 atoms, 8 k-points, 7 steps): 3.1 min on 16 vCPUs (AMD EPYC)"}, {"method": "r²SCANh", "program": "our DFT code", "values": {"volume": 26.82, "a": 7.68, "b": 6.572, "c": 14.862, "β": 120.91}, "minus_measured": {"volume": 0.82, "a": 0.055, "b": 0.061, "c": 0.16, "β": -0.33}, "volume_above_measured_percent": 3.1, "vCPU_hours": 2.6, "longest_run": "Our DFT code, r²SCAN single point with band energies (24 atoms, 18 k-points, bands at 66 k-points): 3.1 min on 16 vCPUs (Intel Xeon)"}]}, "without_a_value": [{"methods": ["OFR2 in VASP"], "why": "Our set-up doesn't run it."}]}